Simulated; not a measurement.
{"formula": "ErPt2", "space_group": "Fd-3m", "property": "cell", "units": {"volume": "Å³ per atom", "a": "Å"}, "notes": ["The measured volume is a single paper's, mostly at room temperature, and other papers' can differ from it by 1 or 2%.", "A calculated cell leaves out zero-point and thermal expansion, unless its method names them.", "The starting structure is a measured one from the Crystallography Open Database, with 6 atoms in the primitive cell.", "Our PAW files hold the 4f electrons of Er in the core, as those of a trivalent ion, so its 4f moments and levels are left out unless a method treats that shell by name.", "A method without structure_from relaxed the crystal itself. Its time sums all of its runs on this crystal, with any search of magnetic orders. A method with structure_from starts from that ground state, whose runs its time leaves out, and so does one with relaxed_again_from, which then relaxes the crystal by its own method. Runs on elements and free atoms, which many crystals share, are mostly left out too. Machines differ, so like runs' times can differ severalfold. K-points are counted before symmetry."], "measured": [{"quantity": "volume", "value": 18.11, "conditions": "at an unlisted temperature", "source": "Transactions of the Metallurgical Society of AIME 236, 1509, 1966; COD 1524291"}, {"quantity": "a", "value": 7.575, "conditions": "at an unlisted temperature", "source": "Transactions of the Metallurgical Society of AIME 236, 1509, 1966; COD 1524291"}], "calculated": {"learned potentials": [{"method": "MACE-MPA-0 (a learned potential that was trained on PBE), at its own relaxed structure and not DFT's", "program": "UPET 0.3.1; MACE 0.3.16; ASE 3.30", "calculation": "a look by learned potentials", "values": {"volume": 18.71}, "minus_measured": {"volume": 0.6}, "vCPU_hours": 0.11, "longest_run": "The learned potentials MACE-MPA-0, PET-MAD, PET-OMat and PET-OMATPES, relaxation in each (1 atom): 28 s on 4 vCPUs (AMD EPYC)", "time_is_shared_with": ["PET-OMat"]}, {"method": "PET-OMat (a learned potential that was trained on PBE), at its own relaxed structure and not DFT's", "program": "UPET 0.3.1; MACE 0.3.16; ASE 3.30", "calculation": "a look by learned potentials", "values": {"volume": 18.66}, "minus_measured": {"volume": 0.55}, "vCPU_hours": 0.11, "longest_run": "The learned potentials MACE-MPA-0, PET-MAD, PET-OMat and PET-OMATPES, relaxation in each (1 atom): 28 s on 4 vCPUs (AMD EPYC)", "time_is_shared_with": ["MACE-MPA-0"]}], "the local density approximation": [{"method": "LDA", "program": "our DFT code", "values": {"volume": 17.55, "a": 7.496}, "minus_measured": {"volume": -0.56, "a": -0.079}, "volume_above_measured_percent": -3.1, "vCPU_hours": 0.041, "longest_run": "Our DFT code, LDA relaxation (6 atoms, 7×7×7 k-mesh, 4 steps): 8 s on 4 vCPUs (Intel Xeon)"}], "GGAs": [{"method": "AM05", "program": "VASP 6.6.1", "values": {"volume": 17.88, "a": 7.542}, "minus_measured": {"volume": -0.23, "a": -0.033}, "volume_above_measured_percent": -1.3}, {"method": "BLYP", "program": "our DFT code", "values": {"volume": 19.67, "a": 7.786}, "minus_measured": {"volume": 1.56, "a": 0.211}, "volume_above_measured_percent": 8.6, "vCPU_hours": 0.052, "longest_run": "Our DFT code, BLYP relaxation (6 atoms, 7×7×7 k-mesh, 7 steps): 18 s on 4 vCPUs (Intel Xeon)"}, {"method": "PBE", "program": "VASP 6.6.1", "values": {"volume": 18.71, "a": 7.658}, "minus_measured": {"volume": 0.6, "a": 0.083}, "volume_above_measured_percent": 3.3}, {"method": "PBE", "program": "our DFT code", "values": {"volume": 18.71, "a": 7.658}, "minus_measured": {"volume": 0.6, "a": 0.083}, "volume_above_measured_percent": 3.3, "vCPU_hours": 0.048, "longest_run": "Our DFT code, PBE relaxation (6 atoms, 7×7×7 k-mesh, 5 steps): 12 s on 4 vCPUs (Intel Xeon)"}, {"method": "PBEsol", "program": "our DFT code", "values": {"volume": 17.97, "a": 7.555}, "minus_measured": {"volume": -0.14, "a": -0.02}, "volume_above_measured_percent": -0.8, "vCPU_hours": 0.044, "longest_run": "Our DFT code, PBEsol relaxation (6 atoms, 7×7×7 k-mesh, 5 steps): 12 s on 4 vCPUs (Intel Xeon)"}, {"method": "PBEsol", "program": "VASP 6.6.1", "values": {"volume": 17.96, "a": 7.554}, "minus_measured": {"volume": -0.15, "a": -0.021}, "volume_above_measured_percent": -0.8}, {"method": "revPBE", "program": "our DFT code", "values": {"volume": 18.99, "a": 7.696}, "minus_measured": {"volume": 0.88, "a": 0.121}, "volume_above_measured_percent": 4.9, "vCPU_hours": 0.19, "longest_run": "Our DFT code, revPBE single point (12 atoms, 216 k-points, spin-polarised, light settings): 47 s on 4 vCPUs (Intel Xeon)"}, {"method": "RPBE", "program": "our DFT code", "values": {"volume": 19.11, "a": 7.712}, "minus_measured": {"volume": 1.0, "a": 0.137}, "volume_above_measured_percent": 5.5, "vCPU_hours": 0.21, "longest_run": "Our DFT code, RPBE single point (12 atoms, 216 k-points, spin-polarised, light settings): 51 s on 4 vCPUs (Intel Xeon)"}], "GGAs with dispersion forces": [{"method": "BEEF-vdW", "program": "VASP 6.6.1", "values": {"volume": 18.97, "a": 7.693}, "minus_measured": {"volume": 0.86, "a": 0.118}, "volume_above_measured_percent": 4.7}, {"method": "optB86b-vdW", "program": "VASP 6.6.1", "values": {"volume": 18.31, "a": 7.603}, "minus_measured": {"volume": 0.2, "a": 0.028}, "volume_above_measured_percent": 1.1}, {"method": "optB88-vdW", "program": "VASP 6.6.1", "values": {"volume": 18.67, "a": 7.653}, "minus_measured": {"volume": 0.56, "a": 0.078}, "volume_above_measured_percent": 3.1}, {"method": "PBE+D3", "program": "our DFT code", "values": {"volume": 18.13, "a": 7.577}, "minus_measured": {"volume": 0.02, "a": 0.002}, "volume_above_measured_percent": 0.1, "vCPU_hours": 0.046, "longest_run": "Our DFT code, PBE+D3 relaxation (6 atoms, 7×7×7 k-mesh, 5 steps): 10 s on 4 vCPUs (Intel Xeon)"}, {"method": "rev-vdW-DF2", "program": "VASP 6.6.1", "values": {"volume": 18.35, "a": 7.609}, "minus_measured": {"volume": 0.24, "a": 0.034}, "volume_above_measured_percent": 1.3}, {"method": "revPBE+D3", "program": "our DFT code", "values": {"volume": 17.9, "a": 7.546}, "minus_measured": {"volume": -0.21, "a": -0.029}, "volume_above_measured_percent": -1.2, "vCPU_hours": 0.15, "longest_run": "Our DFT code, revPBE+D3 single point (12 atoms, 216 k-points, spin-polarised, light settings): 29 s on 4 vCPUs (Intel Xeon)"}, {"method": "rVV10", "program": "VASP 6.6.1", "values": {"volume": 19.26, "a": 7.732}, "minus_measured": {"volume": 1.15, "a": 0.157}, "volume_above_measured_percent": 6.3}, {"method": "vdW-DF-cx", "program": "VASP 6.6.1", "values": {"volume": 18.06, "a": 7.568}, "minus_measured": {"volume": -0.05, "a": -0.007}, "volume_above_measured_percent": -0.3}, {"method": "vdW-DF2", "program": "VASP 6.6.1", "values": {"volume": 20.38, "a": 7.878}, "minus_measured": {"volume": 2.27, "a": 0.303}, "volume_above_measured_percent": 12.5}, {"method": "vdW-DF3-opt2", "program": "VASP 6.6.1", "values": {"volume": 18.28, "a": 7.599}, "minus_measured": {"volume": 0.17, "a": 0.024}, "volume_above_measured_percent": 0.9}], "meta-GGAs": [{"method": "LAK", "program": "VASP 6.6.1", "values": {"volume": 18.92, "a": 7.686}, "minus_measured": {"volume": 0.81, "a": 0.111}, "volume_above_measured_percent": 4.5}, {"method": "MS2", "program": "VASP 6.6.1", "values": {"volume": 17.86, "a": 7.54}, "minus_measured": {"volume": -0.25, "a": -0.035}, "volume_above_measured_percent": -1.4}, {"method": "OFR2", "program": "VASP 6.6.1", "values": {"volume": 18.01, "a": 7.561}, "minus_measured": {"volume": -0.1, "a": -0.014}, "volume_above_measured_percent": -0.5}, {"method": "revTPSS", "program": "VASP 6.6.1", "values": {"volume": 18.01, "a": 7.561}, "minus_measured": {"volume": -0.1, "a": -0.014}, "volume_above_measured_percent": -0.5}, {"method": "r²SCAN", "program": "our DFT code", "values": {"volume": 18.29, "a": 7.6}, "minus_measured": {"volume": 0.18, "a": 0.025}, "volume_above_measured_percent": 1.0}, {"method": "r²SCAN", "program": "VASP 6.6.1", "values": {"volume": 18.28, "a": 7.599}, "minus_measured": {"volume": 0.17, "a": 0.024}, "volume_above_measured_percent": 1.0}, {"method": "r²SCAN+D3", "program": "our DFT code", "values": {"volume": 18.03, "a": 7.564}, "minus_measured": {"volume": -0.08, "a": -0.011}, "volume_above_measured_percent": -0.4, "vCPU_hours": 0.17, "longest_run": "Our DFT code, r²SCAN+D3 single point (12 atoms, 256 k-points, spin-polarised, light settings): 20 s on 4 vCPUs (Intel Xeon)"}, {"method": "r²SCAN+D4", "program": "our DFT code", "values": {"volume": 18.15, "a": 7.58}, "minus_measured": {"volume": 0.04, "a": 0.005}, "volume_above_measured_percent": 0.2, "vCPU_hours": 0.21, "longest_run": "Our DFT code, r²SCAN+D4 single point (12 atoms, 256 k-points, spin-polarised, light settings): 21 s on 4 vCPUs (Intel Xeon)"}, {"method": "r²SCAN+rVV10", "program": "our DFT code", "values": {"volume": 18.07, "a": 7.569}, "minus_measured": {"volume": -0.04, "a": -0.006}, "volume_above_measured_percent": -0.2}, {"method": "SCAN", "program": "VASP 6.6.1", "values": {"volume": 17.76, "a": 7.526}, "minus_measured": {"volume": -0.35, "a": -0.049}, "volume_above_measured_percent": -1.9}], "hybrid functionals": [{"method": "B3LYP", "program": "our DFT code", "values": {"volume": 19.04, "a": 7.702}, "minus_measured": {"volume": 0.93, "a": 0.127}, "volume_above_measured_percent": 5.1, "vCPU_hours": 1.3, "longest_run": "Our DFT code, B3LYP single point (6 atoms, 5×5×5 k-mesh, spin-polarised): 77 s on 16 vCPUs (AMD EPYC)"}, {"method": "HSE06", "program": "our DFT code", "values": {"volume": 18.25, "a": 7.594}, "minus_measured": {"volume": 0.14, "a": 0.019}, "volume_above_measured_percent": 0.7, "vCPU_hours": 2.0, "longest_run": "Our DFT code, HSE06 single point (6 atoms, 5×5×5 k-mesh, spin-polarised): 3.4 min on 16 vCPUs (Intel Xeon)"}, {"method": "HSE06+D3", "program": "our DFT code", "values": {"volume": 17.46, "a": 7.483}, "minus_measured": {"volume": -0.65, "a": -0.092}, "volume_above_measured_percent": -3.6, "vCPU_hours": 1.8, "longest_run": "Our DFT code, HSE06+D3 relaxation (6 atoms, 5×5×5 k-mesh, 5 steps): 3.4 min on 16 vCPUs (Intel Xeon)"}, {"method": "HSEsol", "program": "our DFT code", "values": {"volume": 17.78, "a": 7.529}, "minus_measured": {"volume": -0.33, "a": -0.046}, "volume_above_measured_percent": -1.8, "vCPU_hours": 1.1, "longest_run": "Our DFT code, HSEsol single point (6 atoms, 5×5×5 k-mesh, spin-polarised): 62 s on 16 vCPUs (AMD EPYC)"}, {"method": "PBE0", "program": "our DFT code", "values": {"volume": 18.23, "a": 7.591}, "minus_measured": {"volume": 0.12, "a": 0.016}, "volume_above_measured_percent": 0.6, "vCPU_hours": 2.3, "longest_run": "Our DFT code, PBE0 relaxation (6 atoms, 5×5×5 k-mesh, spin-polarised, 4 steps): 3.0 min on 16 vCPUs (Intel Xeon)"}, {"method": "r²SCAN0", "program": "our DFT code", "values": {"volume": 17.98, "a": 7.557}, "minus_measured": {"volume": -0.13, "a": -0.018}, "volume_above_measured_percent": -0.7, "vCPU_hours": 1.6, "longest_run": "Our DFT code, r²SCAN0 relaxation (6 atoms, 5×5×5 k-mesh, 5 steps): 2.5 min on 16 vCPUs (AMD EPYC)"}, {"method": "r²SCANh", "program": "our DFT code", "values": {"volume": 18.14, "a": 7.579}, "minus_measured": {"volume": 0.03, "a": 0.004}, "volume_above_measured_percent": 0.2, "vCPU_hours": 1.3, "longest_run": "Our DFT code, r²SCANh relaxation (6 atoms, 5×5×5 k-mesh, 4 steps): 1.8 min on 16 vCPUs (AMD EPYC)"}]}, "without_a_value": [{"methods": ["HSE06 in VASP"], "why": "Our set-up doesn't run it."}, {"methods": ["r²SCAN in ABINIT"], "why": "Our set-up doesn't run it."}, {"methods": ["r²SCAN-L in VASP"], "why": "Our set-up doesn't run it."}]}